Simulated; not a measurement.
{"formula": "Ni3Sn4", "space_group": "C2/m", "property": "formation and cohesive energy", "units": {"formation energy": "eV per atom", "cohesive energy": "eV per atom"}, "notes": ["A measured enthalpy of formation is usually for about 298 K, and from the elements in their standard states. It includes zero-point motion and the heat that the compound and its elements take up from 0 K, which a calculated formation energy leaves out.", "The measured volume is a single paper's, mostly at room temperature, and other papers' can differ from it by 1 or 2%.", "The starting structure is a measured one from the Crystallography Open Database, with 7 atoms in the primitive cell.", "A method without structure_from relaxed the crystal itself. Its time sums all of its runs on this crystal, with any search of magnetic orders. A method with structure_from starts from that ground state, whose runs its time leaves out, and so does one with relaxed_again_from, which then relaxes the crystal by its own method. Runs on elements and free atoms, which many crystals share, are mostly left out too. Machines differ, so like runs' times can differ severalfold. K-points are counted before symmetry."], "notes_on_several_methods": [{"methods": ["r²SCAN", "r²SCAN+D3", "r²SCAN+D4", "r²SCAN, corrected for spin–orbit coupling"], "note": "Grey tin, the reference for Sn, really lies about 0.02 eV per atom below white tin, the metal (Mehl et al., arXiv:2010.07168), and r²SCAN makes that 0.13. So a metal's formation energy can be about 0.1 eV too high for each Sn atom, as our fit to measured intermetallics also finds, with a wide scatter. That changes its energy above competing phases only as far as elemental Sn is one of those competing phases."}, {"methods": ["B3LYP", "HSE06", "HSE06+D3", "HSEsol", "PBE0", "r²SCAN0", "r²SCANh", "HSE06, corrected for spin–orbit coupling"], "note": "Elemental Ni's magnetic order and energy are in doubt, since its d orbitals have several states. In our tests in HSE06, a ferromagnet of lower symmetry lay 0.05 eV per atom below the cubic one that was compared."}], "measured": [{"quantity": "enthalpy of formation", "value": -0.249, "conditions": "taken here to be of the form with space group C2/m", "source": "quoted by Ramos de Debiaggi et al., Journal of Alloys and Compounds, 2013"}, {"quantity": "cohesive energy", "value": 3.94, "conditions": "as an enthalpy, which we made from the first enthalpy of formation above and the elements' measured enthalpies of atomisation at 298 K", "source": "for the elements, McBride et al., NASA Glenn Coefficients for Calculating Thermodynamic Properties of Individual Species, 2002; Cox et al., CODATA Key Values for Thermodynamics, 1989", "remark": "Vibrations, and the free atoms' spin–orbit coupling, usually put such a value below the cohesive energy that is calculated without them, most of all with light or with heavy elements."}], "calculated": {"the local density approximation": [{"method": "LDA", "program": "our DFT code", "notes": ["Its PAW files were made for PBE, and in tests two programs' LDA formation energies typically differed by 0.01 eV per atom, and by 0.02 in oxides."], "values": {"formation energy": -0.287}, "minus_measured": {"formation energy": -0.038}, "volume_above_measured_percent": -5.0, "vCPU_hours": 0.18, "longest_run": "Our DFT code, LDA single point (7 atoms, 800 k-points): 20 s on 4 vCPUs (Intel Xeon)"}], "GGAs": [{"method": "AM05", "program": "VASP 6.6.1", "values": {"formation energy": -0.287}, "minus_measured": {"formation energy": -0.038}, "volume_above_measured_percent": -2.6}, {"method": "BLYP", "program": "our DFT code", "values": {"formation energy": -0.047}, "minus_measured": {"formation energy": 0.202}, "volume_above_measured_percent": 10.4, "vCPU_hours": 0.13, "longest_run": "Our DFT code, BLYP single point (7 atoms, 720 k-points): 19 s on 4 vCPUs (Intel Xeon)"}, {"method": "PBE", "program": "our DFT code", "values": {"formation energy": -0.218}, "minus_measured": {"formation energy": 0.031}, "volume_above_measured_percent": 2.7, "vCPU_hours": 0.2, "longest_run": "Our DFT code, PBE single point (7 atoms, 768 k-points): 22 s on 4 vCPUs (Intel Xeon)"}, {"method": "PBEsol", "program": "our DFT code", "values": {"formation energy": -0.275}, "minus_measured": {"formation energy": -0.026}, "volume_above_measured_percent": -2.2, "vCPU_hours": 0.14, "longest_run": "Our DFT code, PBEsol single point (7 atoms, 768 k-points): 20 s on 4 vCPUs (Intel Xeon)"}, {"method": "revPBE", "program": "our DFT code", "values": {"formation energy": -0.191}, "minus_measured": {"formation energy": 0.058}, "volume_above_measured_percent": 4.8, "vCPU_hours": 0.15, "longest_run": "Our DFT code, revPBE single point (7 atoms, 768 k-points): 21 s on 4 vCPUs (Intel Xeon)"}, {"method": "RPBE", "program": "our DFT code", "values": {"formation energy": -0.18}, "minus_measured": {"formation energy": 0.069}, "volume_above_measured_percent": 5.6, "vCPU_hours": 0.14, "longest_run": "Our DFT code, RPBE single point (7 atoms, 768 k-points): 23 s on 4 vCPUs (Intel Xeon)"}], "GGAs with dispersion forces": [{"method": "BEEF-vdW", "program": "VASP 6.6.1", "values": {"formation energy": -0.188}, "minus_measured": {"formation energy": 0.061}, "volume_above_measured_percent": 4.8}, {"method": "optB86b-vdW", "program": "VASP 6.6.1", "values": {"formation energy": -0.243}, "minus_measured": {"formation energy": 0.006}, "volume_above_measured_percent": 0.3}, {"method": "optB88-vdW", "program": "VASP 6.6.1", "values": {"formation energy": -0.204}, "minus_measured": {"formation energy": 0.045}, "volume_above_measured_percent": 2.9}, {"method": "PBE+D3", "program": "our DFT code", "values": {"formation energy": -0.267}, "minus_measured": {"formation energy": -0.018}, "volume_above_measured_percent": -1.0, "vCPU_hours": 0.13, "longest_run": "Our DFT code, PBE+D3 single point (7 atoms, 768 k-points): 20 s on 4 vCPUs (Intel Xeon)"}, {"method": "rev-vdW-DF2", "program": "VASP 6.6.1", "values": {"formation energy": -0.243}, "minus_measured": {"formation energy": 0.006}, "volume_above_measured_percent": 0.9}, {"method": "revPBE+D3", "program": "our DFT code", "caution": "Some of these results are doubtful; see the notes after them.", "values": {"formation energy": -0.275}, "minus_measured": {"formation energy": -0.026}, "volume_above_measured_percent": -2.4, "vCPU_hours": 0.14, "longest_run": "Our DFT code, revPBE+D3 single point (7 atoms, 768 k-points): 20 s on 4 vCPUs (Intel Xeon)", "notes_on_the_results": {"notes": ["D3's coefficients change steeply with this crystal's size, which may have given it a false cell, energy, modulus or magnetic order."]}}, {"method": "rVV10", "program": "VASP 6.6.1", "values": {"formation energy": -0.173}, "minus_measured": {"formation energy": 0.076}, "volume_above_measured_percent": 5.4}, {"method": "vdW-DF-cx", "program": "VASP 6.6.1", "values": {"formation energy": -0.258}, "minus_measured": {"formation energy": -0.009}, "volume_above_measured_percent": -1.4}, {"method": "vdW-DF2", "program": "VASP 6.6.1", "values": {"formation energy": -0.032}, "minus_measured": {"formation energy": 0.217}, "volume_above_measured_percent": 15.4}, {"method": "vdW-DF3-opt2", "program": "VASP 6.6.1", "values": {"formation energy": -0.241}, "minus_measured": {"formation energy": 0.008}, "volume_above_measured_percent": 0.5}], "meta-GGAs": [{"method": "LAK", "program": "VASP 6.6.1", "values": {"formation energy": 0.002}, "minus_measured": {"formation energy": 0.251}, "volume_above_measured_percent": 5.2}, {"method": "MS2", "program": "VASP 6.6.1", "values": {"formation energy": -0.257}, "minus_measured": {"formation energy": -0.008}, "volume_above_measured_percent": -2.6}, {"method": "OFR2", "program": "VASP 6.6.1", "notes": ["In our tests this functional took one or more elements, which it isn't run on, to energies that seem too low by over 0.1 eV per atom. A compound could do the same."], "values": {"formation energy": -0.221}, "minus_measured": {"formation energy": 0.028}, "volume_above_measured_percent": -2.1}, {"method": "r²SCAN", "program": "our DFT code", "values": {"formation energy": -0.173, "cohesive energy": 4.03}, "minus_measured": {"formation energy": 0.076, "cohesive energy": 0.09}, "volume_above_measured_percent": -0.7, "vCPU_hours": 0.25, "longest_run": "Our DFT code, r²SCAN single point (7 atoms, 280 k-points, spin-polarised, light settings): 36 s on 4 vCPUs (Intel Xeon)"}, {"method": "r²SCAN", "program": "VASP 6.6.1", "values": {"formation energy": -0.169, "cohesive energy": 3.99}, "minus_measured": {"formation energy": 0.08, "cohesive energy": 0.05}, "volume_above_measured_percent": -0.6}, {"method": "r²SCAN+D3", "program": "our DFT code", "values": {"formation energy": -0.209}, "minus_measured": {"formation energy": 0.04}, "volume_above_measured_percent": -2.3, "vCPU_hours": 0.16, "longest_run": "Our DFT code, r²SCAN+D3 single point (7 atoms, 280 k-points, spin-polarised, light settings): 15 s on 4 vCPUs (Intel Xeon)"}, {"method": "r²SCAN+D4", "program": "our DFT code", "values": {"formation energy": -0.199}, "minus_measured": {"formation energy": 0.05}, "volume_above_measured_percent": -1.7, "vCPU_hours": 0.18, "longest_run": "Our DFT code, r²SCAN+D4 single point (7 atoms, 280 k-points, spin-polarised, light settings): 17 s on 4 vCPUs (Intel Xeon)"}, {"method": "r²SCAN+rVV10", "program": "our DFT code", "values": {"formation energy": -0.214, "cohesive energy": 4.3}, "minus_measured": {"formation energy": 0.035, "cohesive energy": 0.36}, "volume_above_measured_percent": -1.9, "vCPU_hours": 0.37, "longest_run": "Our DFT code, r²SCAN+rVV10 single point with band energies (7 atoms, 392 k-points, bands at 540 k-points): 40 s on 16 vCPUs (Intel Xeon)"}, {"method": "r²SCAN+rVV10, corrected for spin–orbit coupling", "program": "our DFT code", "structure_from": "r²SCAN+rVV10", "spin_orbit_shift_from": {"formation energy": "r²SCAN+rVV10+SOC in our DFT code"}, "values": {"formation energy": -0.211}, "minus_measured": {"formation energy": 0.038}, "vCPU_hours": 0.35, "longest_run": "Our DFT code, r²SCAN+rVV10+SOC single point with density of states (7 atoms, 243 k-points, 1,944-point k-mesh for the density of states): 78 s on 16 vCPUs (Intel Xeon)"}, {"method": "r²SCAN, corrected for spin–orbit coupling", "program": "our DFT code", "structure_from": "r²SCAN", "spin_orbit_shift_from": {"formation energy": "r²SCAN+SOC in our DFT code"}, "values": {"formation energy": -0.17}, "minus_measured": {"formation energy": 0.079}, "vCPU_hours": 0.12, "longest_run": "Our DFT code, r²SCAN+SOC single point with density of states (7 atoms, 243 k-points, 1,944-point k-mesh for the density of states): 26 s on 16 vCPUs (AMD EPYC)"}], "hybrid functionals": [{"method": "B3LYP", "program": "our DFT code", "values": {"formation energy": -0.103}, "minus_measured": {"formation energy": 0.146}, "volume_above_measured_percent": 4.4, "vCPU_hours": 4.5, "longest_run": "Our DFT code, B3LYP relaxation (7 atoms, 100 k-points, 10 steps): 8.5 min on 16 vCPUs (AMD EPYC)"}, {"method": "HSE06", "program": "our DFT code", "values": {"formation energy": -0.256}, "minus_measured": {"formation energy": -0.007}, "volume_above_measured_percent": -1.6, "vCPU_hours": 3.5, "longest_run": "Our DFT code, HSE06 relaxation (7 atoms, 100 k-points, 8 steps): 5.3 min on 16 vCPUs (AMD EPYC)", "notes_on_the_results": {"notes": ["Its formation energy is from fcc Ni (space group Fm-3m, antiferromagnetic in the lowest state that our search found in HSE06, unlike the real metal) and grey Sn (space group Fd-3m)."]}}, {"method": "HSE06+D3", "program": "our DFT code", "values": {"formation energy": -0.385}, "minus_measured": {"formation energy": -0.136}, "volume_above_measured_percent": -6.1, "vCPU_hours": 2.4, "longest_run": "Our DFT code, HSE06+D3 relaxation (7 atoms, 100 k-points, 8 steps): 4.5 min on 16 vCPUs (AMD EPYC)"}, {"method": "HSEsol", "program": "our DFT code", "values": {"formation energy": -0.316}, "minus_measured": {"formation energy": -0.067}, "volume_above_measured_percent": -4.6, "vCPU_hours": 2.3, "longest_run": "Our DFT code, HSEsol relaxation (7 atoms, 100 k-points, 8 steps): 4.3 min on 16 vCPUs (AMD EPYC)"}, {"method": "PBE0", "program": "our DFT code", "values": {"formation energy": -0.255}, "minus_measured": {"formation energy": -0.006}, "volume_above_measured_percent": -1.9, "vCPU_hours": 5.5, "longest_run": "Our DFT code, PBE0 single point (7 atoms, 100 k-points, spin-polarised): 7.1 min on 16 vCPUs (Intel Xeon)", "notes_on_the_results": {"notes": ["Its formation energy is from fcc Ni (space group Fm-3m, antiferromagnetic in the lowest state that our search found in PBE0, unlike the real metal) and grey Sn (space group Fd-3m)."]}}, {"method": "r²SCAN0", "program": "our DFT code", "values": {"formation energy": -0.138}, "minus_measured": {"formation energy": 0.111}, "volume_above_measured_percent": -3.6, "vCPU_hours": 3.0, "longest_run": "Our DFT code, r²SCAN0 relaxation (7 atoms, 100 k-points, 5 steps): 4.2 min on 16 vCPUs (Intel Xeon)", "notes_on_the_results": {"notes": ["Its formation energy is from fcc Ni (space group Fm-3m, antiferromagnetic in the lowest state that our search found in r²SCAN0, unlike the real metal) and grey Sn (space group Fd-3m)."]}}, {"method": "r²SCANh", "program": "our DFT code", "values": {"formation energy": -0.19}, "minus_measured": {"formation energy": 0.059}, "volume_above_measured_percent": -2.0, "vCPU_hours": 2.5, "longest_run": "Our DFT code, r²SCANh relaxation (7 atoms, 100 k-points, 5 steps): 4.8 min on 16 vCPUs (Intel Xeon)"}, {"method": "HSE06, corrected for spin–orbit coupling", "program": "our DFT code", "structure_from": "HSE06", "spin_orbit_shift_from": {"formation energy": "r²SCAN+SOC in our DFT code"}, "values": {"formation energy": -0.253}, "minus_measured": {"formation energy": -0.004}, "vCPU_hours": 0.12, "longest_run": "Our DFT code, r²SCAN+SOC single point with density of states (7 atoms, 243 k-points, 1,944-point k-mesh for the density of states): 27 s on 16 vCPUs (AMD EPYC)", "notes_on_the_results": {"notes": ["Its formation energy is from fcc Ni (space group Fm-3m, antiferromagnetic in the lowest state that our search found in HSE06, unlike the real metal) and grey Sn (space group Fd-3m)."]}}]}, "without_a_value": [{"methods": ["SCAN in VASP"], "why": "Our set-up doesn't run it."}, {"methods": ["PBE+U in our DFT code"], "why": "Our set-up doesn't run it: PBE+U's Hubbard U and elements' energies were fitted to oxides, and don't hold in an alloy."}, {"methods": ["revTPSS in VASP"], "why": "Our set-up doesn't run it."}]}